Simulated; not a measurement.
{"formula": "AgSbO3", "space_group": "Fd-3m", "property": "cell", "units": {"volume": "Å³ per atom", "a": "Å"}, "notes": ["The measured volume is a single paper's, mostly at room temperature, and other papers' can differ from it by 1 or 2%.", "A calculated cell leaves out zero-point and thermal expansion, unless its method names them.", "The starting structure is a measured one from the Crystallography Open Database, with 20 atoms in the primitive cell.", "A method without structure_from relaxed the crystal itself. Its time sums all of its runs on this crystal, with any search of magnetic orders. A method with structure_from starts from that ground state, whose runs its time leaves out, and so does one with relaxed_again_from, which then relaxes the crystal by its own method. Runs on elements and free atoms, which many crystals share, are mostly left out too. Machines differ, so like runs' times can differ severalfold. K-points are counted before symmetry."], "measured": [{"quantity": "volume", "value": 13.44, "conditions": "at 298 K", "source": "Laurita et al., Inorganic Chemistry, 2013; COD 4336321"}, {"quantity": "a", "value": 10.244, "conditions": "at 298 K", "source": "Laurita et al., Inorganic Chemistry, 2013; COD 4336321"}], "calculated": {"the local density approximation": [{"method": "LDA", "program": "our DFT code", "values": {"volume": 13.18, "a": 10.178}, "minus_measured": {"volume": -0.26, "a": -0.066}, "volume_above_measured_percent": -1.9, "vCPU_hours": 0.098, "longest_run": "Our DFT code, LDA single point (20 atoms, 4×4×4 k-mesh, spin-polarised): 16 s on 4 vCPUs (AMD EPYC)"}], "GGAs": [{"method": "AM05", "program": "VASP 6.6.1", "values": {"volume": 13.71, "a": 10.312}, "minus_measured": {"volume": 0.27, "a": 0.068}, "volume_above_measured_percent": 2.0}, {"method": "BLYP", "program": "our DFT code", "values": {"volume": 14.69, "a": 10.552}, "minus_measured": {"volume": 1.25, "a": 0.308}, "volume_above_measured_percent": 9.3, "vCPU_hours": 0.33, "longest_run": "Our DFT code, BLYP single point (40 atoms, 32 k-points, spin-polarised, light settings): 50 s on 4 vCPUs (AMD EPYC)"}, {"method": "PBE", "program": "VASP 6.6.1", "values": {"volume": 14.21, "a": 10.437}, "minus_measured": {"volume": 0.77, "a": 0.193}, "volume_above_measured_percent": 5.8}, {"method": "PBE", "program": "our DFT code", "values": {"volume": 14.19, "a": 10.431}, "minus_measured": {"volume": 0.75, "a": 0.187}, "volume_above_measured_percent": 5.6, "vCPU_hours": 0.12, "longest_run": "Our DFT code, PBE single point (20 atoms, 4×4×4 k-mesh, spin-polarised, light settings): 16 s on 4 vCPUs (AMD EPYC)"}, {"method": "PBEsol", "program": "our DFT code", "values": {"volume": 13.61, "a": 10.288}, "minus_measured": {"volume": 0.17, "a": 0.044}, "volume_above_measured_percent": 1.3, "vCPU_hours": 0.12, "longest_run": "Our DFT code, PBEsol single point (20 atoms, 4×4×4 k-mesh, spin-polarised): 18 s on 4 vCPUs (AMD EPYC)"}, {"method": "PBEsol", "program": "VASP 6.6.1", "values": {"volume": 13.64, "a": 10.295}, "minus_measured": {"volume": 0.2, "a": 0.051}, "volume_above_measured_percent": 1.5}, {"method": "revPBE", "program": "our DFT code", "values": {"volume": 14.52, "a": 10.511}, "minus_measured": {"volume": 1.08, "a": 0.267}, "volume_above_measured_percent": 8.0, "vCPU_hours": 0.28, "longest_run": "Our DFT code, revPBE single point (40 atoms, 32 k-points, spin-polarised, light settings): 29 s on 4 vCPUs (AMD EPYC)"}, {"method": "RPBE", "program": "our DFT code", "values": {"volume": 14.64, "a": 10.541}, "minus_measured": {"volume": 1.2, "a": 0.297}, "volume_above_measured_percent": 9.0, "vCPU_hours": 0.33, "longest_run": "Our DFT code, RPBE single point (40 atoms, 32 k-points, spin-polarised, light settings): 43 s on 4 vCPUs (AMD EPYC)"}], "GGAs with dispersion forces": [{"method": "BEEF-vdW", "program": "VASP 6.6.1", "values": {"volume": 14.41, "a": 10.484}, "minus_measured": {"volume": 0.97, "a": 0.24}, "volume_above_measured_percent": 7.2}, {"method": "optB86b-vdW", "program": "VASP 6.6.1", "values": {"volume": 13.88, "a": 10.355}, "minus_measured": {"volume": 0.44, "a": 0.111}, "volume_above_measured_percent": 3.3}, {"method": "optB88-vdW", "program": "VASP 6.6.1", "values": {"volume": 14.03, "a": 10.392}, "minus_measured": {"volume": 0.59, "a": 0.148}, "volume_above_measured_percent": 4.4}, {"method": "PBE+D3", "program": "our DFT code", "values": {"volume": 13.87, "a": 10.353}, "minus_measured": {"volume": 0.43, "a": 0.109}, "volume_above_measured_percent": 3.2, "vCPU_hours": 0.12, "longest_run": "Our DFT code, PBE+D3 single point (20 atoms, 4×4×4 k-mesh, spin-polarised, light settings): 16 s on 4 vCPUs (AMD EPYC)"}, {"method": "rev-vdW-DF2", "program": "VASP 6.6.1", "values": {"volume": 13.92, "a": 10.366}, "minus_measured": {"volume": 0.48, "a": 0.122}, "volume_above_measured_percent": 3.6}, {"method": "revPBE+D3", "program": "our DFT code", "values": {"volume": 13.89, "a": 10.358}, "minus_measured": {"volume": 0.45, "a": 0.114}, "volume_above_measured_percent": 3.4, "vCPU_hours": 0.12, "longest_run": "Our DFT code, revPBE+D3 relaxation (20 atoms, 4×4×4 k-mesh, 6 steps): 19 s on 4 vCPUs (AMD EPYC)"}, {"method": "rVV10", "program": "VASP 6.6.1", "values": {"volume": 14.31, "a": 10.462}, "minus_measured": {"volume": 0.87, "a": 0.218}, "volume_above_measured_percent": 6.5}, {"method": "vdW-DF-cx", "program": "VASP 6.6.1", "values": {"volume": 13.74, "a": 10.32}, "minus_measured": {"volume": 0.3, "a": 0.076}, "volume_above_measured_percent": 2.2}, {"method": "vdW-DF2", "program": "VASP 6.6.1", "values": {"volume": 14.99, "a": 10.624}, "minus_measured": {"volume": 1.55, "a": 0.38}, "volume_above_measured_percent": 11.5}, {"method": "vdW-DF3-opt2", "program": "VASP 6.6.1", "values": {"volume": 13.85, "a": 10.349}, "minus_measured": {"volume": 0.41, "a": 0.105}, "volume_above_measured_percent": 3.1}], "meta-GGAs": [{"method": "LAK", "program": "VASP 6.6.1", "values": {"volume": 14.01, "a": 10.387}, "minus_measured": {"volume": 0.57, "a": 0.143}, "volume_above_measured_percent": 4.2}, {"method": "MS2", "program": "VASP 6.6.1", "values": {"volume": 13.65, "a": 10.297}, "minus_measured": {"volume": 0.21, "a": 0.053}, "volume_above_measured_percent": 1.6}, {"method": "revTPSS", "program": "VASP 6.6.1", "values": {"volume": 13.76, "a": 10.327}, "minus_measured": {"volume": 0.32, "a": 0.083}, "volume_above_measured_percent": 2.4}, {"method": "r²SCAN", "program": "our DFT code", "values": {"volume": 13.6, "a": 10.285}, "minus_measured": {"volume": 0.16, "a": 0.041}, "volume_above_measured_percent": 1.2, "vCPU_hours": 0.11, "longest_run": "Our DFT code, r²SCAN single point (20 atoms, 6×6×6 k-mesh): 12 s on 4 vCPUs (Intel Xeon 6975P-C)"}, {"method": "r²SCAN", "program": "VASP 6.6.1", "values": {"volume": 13.64, "a": 10.296}, "minus_measured": {"volume": 0.2, "a": 0.052}, "volume_above_measured_percent": 1.5}, {"method": "r²SCAN", "program": "ABINIT 10.8.3", "values": {"volume": 13.54, "a": 10.271}, "minus_measured": {"volume": 0.1, "a": 0.027}, "volume_above_measured_percent": 0.8}, {"method": "r²SCAN+D3", "program": "our DFT code", "values": {"volume": 13.47, "a": 10.252}, "minus_measured": {"volume": 0.03, "a": 0.008}, "volume_above_measured_percent": 0.2, "vCPU_hours": 0.12, "longest_run": "Our DFT code, r²SCAN+D3 single point (20 atoms, 4×4×4 k-mesh, spin-polarised): 20 s on 4 vCPUs (AMD EPYC)"}, {"method": "r²SCAN+D4", "program": "our DFT code", "values": {"volume": 13.49, "a": 10.256}, "minus_measured": {"volume": 0.05, "a": 0.012}, "volume_above_measured_percent": 0.4, "vCPU_hours": 0.1, "longest_run": "Our DFT code, r²SCAN+D4 relaxation (20 atoms, 4×4×4 k-mesh, 5 steps): 20 s on 4 vCPUs (AMD EPYC)"}, {"method": "r²SCAN+rVV10", "program": "our DFT code", "values": {"volume": 13.47, "a": 10.251}, "minus_measured": {"volume": 0.03, "a": 0.007}, "volume_above_measured_percent": 0.2, "vCPU_hours": 0.25, "longest_run": "Our DFT code, r²SCAN+rVV10 single point (20 atoms, 4×4×4 k-mesh, spin-polarised, light settings): 24 s on 16 vCPUs (AMD EPYC)"}, {"method": "SCAN", "program": "VASP 6.6.1", "values": {"volume": 13.58, "a": 10.28}, "minus_measured": {"volume": 0.14, "a": 0.036}, "volume_above_measured_percent": 1.0}], "hybrid functionals": [{"method": "B3LYP", "program": "our DFT code", "values": {"volume": 14.03, "a": 10.391}, "minus_measured": {"volume": 0.59, "a": 0.147}, "volume_above_measured_percent": 4.4, "vCPU_hours": 1.2, "longest_run": "Our DFT code, B3LYP single point (20 atoms, 3×3×3 k-mesh, spin-polarised): 74 s on 16 vCPUs (Intel Xeon)"}, {"method": "HSE06", "program": "our DFT code", "values": {"volume": 13.62, "a": 10.29}, "minus_measured": {"volume": 0.18, "a": 0.046}, "volume_above_measured_percent": 1.3, "vCPU_hours": 1.2, "longest_run": "Our DFT code, HSE06 relaxation (20 atoms, 3×3×3 k-mesh, 5 steps): 50 s on 16 vCPUs (AMD EPYC)"}, {"method": "HSE06", "program": "VASP 6.6.1", "values": {"volume": 13.64, "a": 10.295}, "minus_measured": {"volume": 0.2, "a": 0.051}, "volume_above_measured_percent": 1.5}, {"method": "HSE06+D3", "program": "our DFT code", "values": {"volume": 13.31, "a": 10.211}, "minus_measured": {"volume": -0.13, "a": -0.033}, "volume_above_measured_percent": -1.0, "vCPU_hours": 1.2, "longest_run": "Our DFT code, HSE06+D3 single point (20 atoms, 3×3×3 k-mesh, spin-polarised): 68 s on 16 vCPUs (Intel Xeon)"}, {"method": "HSEsol", "program": "our DFT code", "values": {"volume": 13.26, "a": 10.199}, "minus_measured": {"volume": -0.18, "a": -0.045}, "volume_above_measured_percent": -1.3, "vCPU_hours": 2.0, "longest_run": "Our DFT code, HSEsol single point (20 atoms, 3×3×3 k-mesh, spin-polarised): 2.3 min on 16 vCPUs (Intel Xeon)"}, {"method": "PBE0", "program": "our DFT code", "values": {"volume": 13.6, "a": 10.286}, "minus_measured": {"volume": 0.16, "a": 0.042}, "volume_above_measured_percent": 1.2, "vCPU_hours": 1.5, "longest_run": "Our DFT code, PBE0 single point (20 atoms, 3×3×3 k-mesh, spin-polarised): 86 s on 16 vCPUs (Intel Xeon)"}, {"method": "r²SCAN0", "program": "our DFT code", "values": {"volume": 13.32, "a": 10.213}, "minus_measured": {"volume": -0.12, "a": -0.031}, "volume_above_measured_percent": -0.9, "vCPU_hours": 1.6, "longest_run": "Our DFT code, r²SCAN0 single point (20 atoms, 3×3×3 k-mesh): 85 s on 16 vCPUs (Intel Xeon)"}, {"method": "r²SCANh", "program": "our DFT code", "values": {"volume": 13.48, "a": 10.255}, "minus_measured": {"volume": 0.04, "a": 0.011}, "volume_above_measured_percent": 0.3, "vCPU_hours": 1.1, "longest_run": "Our DFT code, r²SCANh single point (20 atoms, 3×3×3 k-mesh, spin-polarised): 65 s on 16 vCPUs (AMD EPYC)"}]}, "without_a_value": [{"methods": ["r²SCAN-L in VASP"], "why": "Our set-up doesn't run it."}, {"methods": ["OFR2 in VASP"], "why": "Our set-up doesn't run it."}]}